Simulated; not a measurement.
{"formula": "Pd2MnSn", "space_group": "Fm-3m", "property": "magnetic order and moments", "units": {"net spin moment": "μB per formula unit"}, "notes": ["A real order can be non-collinear, or repeat over a longer distance than any of the few arrangements that are calculated.", "A measured moment includes the orbital part, which a calculation without spin–orbit coupling leaves out.", "The measured volume is a single paper's, mostly at room temperature, and other papers' can differ from it by 1 or 2%.", "A ground state's magnetic order is among collinear orders.", "A ground state's net spin moment is of the spins alone.", "A hybrid's magnetic order is among a few collinear orders from r²SCAN's search.", "The starting structure is a measured one from the Crystallography Open Database, with 4 atoms in the primitive cell.", "Each ground state has the lowest of a few collinear magnetic orders, which needn't be the real crystal's.", "A method without structure_from relaxed the crystal itself. Its time sums all of its runs on this crystal, with any search of magnetic orders. A method with structure_from starts from that ground state, whose runs its time leaves out, and so does one with relaxed_again_from, which then relaxes the crystal by its own method. Runs on elements and free atoms, which many crystals share, are mostly left out too. Machines differ, so like runs' times can differ severalfold. K-points are counted before symmetry."], "measured": [{"quantity": "magnetic order", "value": "ferromagnetic", "conditions": "at low temperature", "source": "Webster and Tebble, Philosophical Magazine, 1967"}, {"quantity": "net moment", "value": 4.23, "source": "Webster and Tebble, Philosophical Magazine, 1967"}], "calculated": {"the local density approximation": [{"method": "LDA", "program": "our DFT code", "values": {"magnetic order": "ferromagnetic", "net spin moment": 4.0}, "minus_measured": {"net spin moment": -0.23}, "volume_above_measured_percent": -6.1, "vCPU_hours": 0.15, "longest_run": "Our DFT code, LDA single point (16 atoms, 128 k-points, spin-polarised, light settings): 26 s on 4 vCPUs (AMD EPYC)"}], "GGAs": [{"method": "AM05", "program": "VASP 6.6.1", "values": {"magnetic order": "ferromagnetic", "net spin moment": 4.1}, "minus_measured": {"net spin moment": -0.13}, "volume_above_measured_percent": -3.2}, {"method": "BLYP", "program": "our DFT code", "values": {"magnetic order": "ferromagnetic", "net spin moment": 4.18}, "minus_measured": {"net spin moment": -0.05}, "volume_above_measured_percent": 8.2, "vCPU_hours": 0.21, "longest_run": "Our DFT code, BLYP single point (16 atoms, 128 k-points, spin-polarised, light settings): 25 s on 4 vCPUs (AMD EPYC)"}, {"method": "PBE", "program": "VASP 6.6.1", "values": {"magnetic order": "ferromagnetic", "net spin moment": 4.18}, "minus_measured": {"net spin moment": -0.05}, "volume_above_measured_percent": 1.9}, {"method": "PBE", "program": "our DFT code", "values": {"magnetic order": "ferromagnetic", "net spin moment": 4.19}, "minus_measured": {"net spin moment": -0.04}, "volume_above_measured_percent": 1.9, "vCPU_hours": 0.12, "longest_run": "Our DFT code, PBE relaxation (4 atoms, 15×15×15 k-mesh, spin-polarised, 4 steps): 16 s on 4 vCPUs (AMD EPYC)"}, {"method": "PBEsol", "program": "our DFT code", "values": {"magnetic order": "ferromagnetic", "net spin moment": 4.11}, "minus_measured": {"net spin moment": -0.12}, "volume_above_measured_percent": -2.9, "vCPU_hours": 0.15, "longest_run": "Our DFT code, PBEsol single point (8 atoms, 256 k-points, spin-polarised, light settings): 17 s on 4 vCPUs (AMD EPYC)"}, {"method": "PBEsol", "program": "VASP 6.6.1", "values": {"magnetic order": "ferromagnetic", "net spin moment": 4.1}, "minus_measured": {"net spin moment": -0.13}, "volume_above_measured_percent": -2.9}, {"method": "revPBE", "program": "our DFT code", "values": {"magnetic order": "ferromagnetic", "net spin moment": 4.24}, "minus_measured": {"net spin moment": 0.01}, "volume_above_measured_percent": 4.2, "vCPU_hours": 0.11, "longest_run": "Our DFT code, revPBE single point (16 atoms, 128 k-points, spin-polarised, light settings): 14 s on 4 vCPUs (AMD EPYC)"}, {"method": "RPBE", "program": "our DFT code", "values": {"magnetic order": "ferromagnetic", "net spin moment": 4.26}, "minus_measured": {"net spin moment": 0.03}, "volume_above_measured_percent": 5.0, "vCPU_hours": 0.15, "longest_run": "Our DFT code, RPBE single point (16 atoms, 128 k-points, spin-polarised, light settings): 21 s on 4 vCPUs (AMD EPYC)"}], "GGAs with dispersion forces": [{"method": "BEEF-vdW", "program": "VASP 6.6.1", "values": {"magnetic order": "ferromagnetic", "net spin moment": 4.3}, "minus_measured": {"net spin moment": 0.07}, "volume_above_measured_percent": 4.9}, {"method": "optB86b-vdW", "program": "VASP 6.6.1", "values": {"magnetic order": "ferromagnetic", "net spin moment": 4.13}, "minus_measured": {"net spin moment": -0.1}, "volume_above_measured_percent": -0.7}, {"method": "optB88-vdW", "program": "VASP 6.6.1", "values": {"magnetic order": "ferromagnetic", "net spin moment": 4.15}, "minus_measured": {"net spin moment": -0.08}, "volume_above_measured_percent": 1.5}, {"method": "PBE+D3", "program": "our DFT code", "values": {"magnetic order": "ferromagnetic", "net spin moment": 4.13}, "minus_measured": {"net spin moment": -0.1}, "volume_above_measured_percent": -1.9, "vCPU_hours": 0.15, "longest_run": "Our DFT code, PBE+D3 relaxation (4 atoms, 15×15×15 k-mesh, spin-polarised, 4 steps): 17 s on 4 vCPUs (AMD EPYC)"}, {"method": "rev-vdW-DF2", "program": "VASP 6.6.1", "values": {"magnetic order": "ferromagnetic", "net spin moment": 4.13}, "minus_measured": {"net spin moment": -0.1}, "volume_above_measured_percent": -0.3}, {"method": "revPBE+D3", "program": "our DFT code", "values": {"magnetic order": "ferromagnetic", "net spin moment": 4.13}, "minus_measured": {"net spin moment": -0.1}, "volume_above_measured_percent": -3.2, "vCPU_hours": 0.14, "longest_run": "Our DFT code, revPBE+D3 single point (16 atoms, 128 k-points, spin-polarised, light settings): 21 s on 4 vCPUs (AMD EPYC)"}, {"method": "rVV10", "program": "VASP 6.6.1", "values": {"magnetic order": "ferromagnetic", "net spin moment": 4.13}, "minus_measured": {"net spin moment": -0.1}, "volume_above_measured_percent": 3.8}, {"method": "vdW-DF-cx", "program": "VASP 6.6.1", "values": {"magnetic order": "ferromagnetic", "net spin moment": 4.13}, "minus_measured": {"net spin moment": -0.1}, "volume_above_measured_percent": -2.2}, {"method": "vdW-DF2", "program": "VASP 6.6.1", "values": {"magnetic order": "ferromagnetic", "net spin moment": 4.23}, "minus_measured": {"net spin moment": 0.0}, "volume_above_measured_percent": 12.2}, {"method": "vdW-DF3-opt2", "program": "VASP 6.6.1", "values": {"magnetic order": "ferromagnetic", "net spin moment": 4.12}, "minus_measured": {"net spin moment": -0.11}, "volume_above_measured_percent": -0.7}], "meta-GGAs": [{"method": "LAK", "program": "VASP 6.6.1", "values": {"magnetic order": "ferromagnetic", "net spin moment": 4.39}, "minus_measured": {"net spin moment": 0.16}, "volume_above_measured_percent": 7.2}, {"method": "MS2", "program": "VASP 6.6.1", "notes": ["In our tests on magnetic metals, MS2's runs in VASP on one structure settled in states up to 0.17 eV per atom apart."], "values": {"magnetic order": "ferromagnetic", "net spin moment": 4.31}, "minus_measured": {"net spin moment": 0.08}, "volume_above_measured_percent": -0.6}, {"method": "OFR2", "program": "VASP 6.6.1", "values": {"magnetic order": "ferromagnetic", "net spin moment": 4.2}, "minus_measured": {"net spin moment": -0.03}, "volume_above_measured_percent": -2.1}, {"method": "r²SCAN", "program": "our DFT code", "notes": ["In our tests r²SCAN made most magnetic metals' net moments too large, a few by over half. A weak moment can be several times too large, and even a large one may not be real."], "values": {"magnetic order": "ferromagnetic", "net spin moment": 4.38}, "minus_measured": {"net spin moment": 0.15}, "volume_above_measured_percent": 0.3, "vCPU_hours": 0.41, "longest_run": "Our DFT code, r²SCAN single point (16 atoms, 1,024 k-points, spin-polarised): 35 s on 16 vCPUs (AMD EPYC)"}, {"method": "r²SCAN", "program": "VASP 6.6.1", "notes": ["In our tests r²SCAN made most magnetic metals' net moments too large, a few by over half. A weak moment can be several times too large, and even a large one may not be real."], "values": {"magnetic order": "ferromagnetic", "net spin moment": 4.38}, "minus_measured": {"net spin moment": 0.15}, "volume_above_measured_percent": 0.6}, {"method": "r²SCAN", "program": "ABINIT 10.8.3", "notes": ["In our tests r²SCAN made most magnetic metals' net moments too large, a few by over half. A weak moment can be several times too large, and even a large one may not be real."], "values": {"magnetic order": "ferromagnetic", "net spin moment": 4.39}, "minus_measured": {"net spin moment": 0.16}, "volume_above_measured_percent": 1.0}, {"method": "r²SCAN+D3", "program": "our DFT code", "notes": ["In our tests, without D3, r²SCAN made most magnetic metals' net moments too large, a few by over half. A weak moment can be several times too large, and even a large one may not be real."], "values": {"magnetic order": "ferromagnetic", "net spin moment": 4.36}, "minus_measured": {"net spin moment": 0.13}, "volume_above_measured_percent": -1.3, "vCPU_hours": 0.2, "longest_run": "Our DFT code, r²SCAN+D3 single point (16 atoms, 128 k-points, spin-polarised, light settings): 19 s on 4 vCPUs (AMD EPYC)"}, {"method": "r²SCAN+D4", "program": "our DFT code", "notes": ["In our tests, without D4, r²SCAN made most magnetic metals' net moments too large, a few by over half. A weak moment can be several times too large, and even a large one may not be real."], "values": {"magnetic order": "ferromagnetic", "net spin moment": 4.37}, "minus_measured": {"net spin moment": 0.14}, "volume_above_measured_percent": -0.6, "vCPU_hours": 0.48, "longest_run": "Our DFT code, r²SCAN+D4 single point (8 atoms, 864 k-points, spin-polarised): 29 s on 16 vCPUs (Intel Xeon)"}, {"method": "r²SCAN+rVV10", "program": "our DFT code", "notes": ["In our tests, without rVV10, r²SCAN made most magnetic metals' net moments too large, a few by over half. A weak moment can be several times too large, and even a large one may not be real."], "values": {"magnetic order": "ferromagnetic", "net spin moment": 4.37}, "minus_measured": {"net spin moment": 0.14}, "volume_above_measured_percent": -1.0, "vCPU_hours": 0.34, "longest_run": "Our DFT code, r²SCAN+rVV10 relaxation (8 atoms, 338 k-points, spin-polarised, 5 steps): 29 s on 16 vCPUs (Intel Xeon)"}, {"method": "SCAN", "program": "VASP 6.6.1", "values": {"magnetic order": "ferromagnetic", "net spin moment": 4.37}, "minus_measured": {"net spin moment": 0.14}, "volume_above_measured_percent": -0.7}], "hybrid functionals": [{"method": "B3LYP", "program": "our DFT code", "qualified_as": {"magnetic order": "undecided"}, "notes": ["In a magnetic alloy or element, B3LYP has several states of the d orbitals, and one of lower symmetry may lie below this one. In our tests in HSE06 one did in four of eight such metals, by 0.04 to 0.21 eV per atom. Opposed spins can themselves lower the symmetry and reach such a state, so the difference between the two orders may be off by as much."], "values": {"magnetic order": "ferromagnetic", "net spin moment": 4.62}, "minus_measured": {"net spin moment": 0.39}, "volume_above_measured_percent": 7.0, "vCPU_hours": 8.2, "longest_run": "Our DFT code, B3LYP relaxation (8 atoms, 256 k-points, spin-polarised, 5 steps): 11 min on 16 vCPUs (AMD EPYC)"}, {"method": "HSE06", "program": "our DFT code", "qualified_as": {"magnetic order": "undecided"}, "notes": ["In a magnetic alloy or element, HSE06 has several states of the d orbitals, and one of lower symmetry may lie below this one. In our tests in HSE06 one did in four of eight such metals, by 0.04 to 0.21 eV per atom. Opposed spins can themselves lower the symmetry and reach such a state, so the difference between the two orders may be off by as much."], "values": {"magnetic order": "ferromagnetic", "net spin moment": 4.6}, "minus_measured": {"net spin moment": 0.37}, "volume_above_measured_percent": 1.9, "vCPU_hours": 4.2, "longest_run": "Our DFT code, HSE06 relaxation (8 atoms, 256 k-points, spin-polarised, 4 steps): 6.0 min on 16 vCPUs (AMD EPYC)"}, {"method": "HSE06+D3", "program": "our DFT code", "qualified_as": {"magnetic order": "undecided"}, "notes": ["In a magnetic alloy or element, HSE06+D3 has several states of the d orbitals, and one of lower symmetry may lie below this one. In our tests in HSE06 one did in four of eight such metals, by 0.04 to 0.21 eV per atom. Opposed spins can themselves lower the symmetry and reach such a state, so the difference between the two orders may be off by as much."], "values": {"magnetic order": "ferromagnetic", "net spin moment": 4.52}, "minus_measured": {"net spin moment": 0.29}, "volume_above_measured_percent": -3.1, "vCPU_hours": 6.1, "longest_run": "Our DFT code, HSE06+D3 relaxation (8 atoms, 256 k-points, spin-polarised, 5 steps): 11 min on 16 vCPUs (Intel Xeon)"}, {"method": "HSEsol", "program": "our DFT code", "qualified_as": {"magnetic order": "undecided"}, "notes": ["In a magnetic alloy or element, HSEsol has several states of the d orbitals, and one of lower symmetry may lie below this one. In our tests in HSE06 one did in four of eight such metals, by 0.04 to 0.21 eV per atom. Opposed spins can themselves lower the symmetry and reach such a state, so the difference between the two orders may be off by as much."], "values": {"magnetic order": "ferromagnetic", "net spin moment": 4.56}, "minus_measured": {"net spin moment": 0.33}, "volume_above_measured_percent": -1.3, "vCPU_hours": 6.3, "longest_run": "Our DFT code, HSEsol relaxation (8 atoms, 256 k-points, spin-polarised, 5 steps): 11 min on 16 vCPUs (AMD EPYC)"}, {"method": "PBE0", "program": "our DFT code", "qualified_as": {"magnetic order": "undecided"}, "notes": ["In a magnetic alloy or element, PBE0 has several states of the d orbitals, and one of lower symmetry may lie below this one. In our tests in HSE06 one did in four of eight such metals, by 0.04 to 0.21 eV per atom. Opposed spins can themselves lower the symmetry and reach such a state, so the difference between the two orders may be off by as much."], "values": {"magnetic order": "ferromagnetic", "net spin moment": 4.63}, "minus_measured": {"net spin moment": 0.4}, "volume_above_measured_percent": 2.0, "vCPU_hours": 10, "longest_run": "Our DFT code, PBE0 relaxation (8 atoms, 256 k-points, spin-polarised, 4 steps): 17 min on 16 vCPUs (AMD EPYC)"}, {"method": "r²SCAN0", "program": "our DFT code", "qualified_as": {"magnetic order": "undecided"}, "notes": ["In a magnetic alloy or element, r²SCAN0 has several states of the d orbitals, and one of lower symmetry may lie below this one. In our tests in HSE06 one did in four of eight such metals, by 0.04 to 0.21 eV per atom. Opposed spins can themselves lower the symmetry and reach such a state, so the difference between the two orders may be off by as much."], "values": {"magnetic order": "ferromagnetic", "net spin moment": 4.67}, "minus_measured": {"net spin moment": 0.44}, "volume_above_measured_percent": 0.8, "vCPU_hours": 8.9, "longest_run": "Our DFT code, r²SCAN0 relaxation (8 atoms, 256 k-points, spin-polarised, 4 steps): 15 min on 16 vCPUs (Intel Xeon)"}, {"method": "r²SCANh", "program": "our DFT code", "qualified_as": {"magnetic order": "undecided"}, "notes": ["In a magnetic alloy or element, r²SCANh has several states of the d orbitals, and one of lower symmetry may lie below this one. In our tests in HSE06 one did in four of eight such metals, by 0.04 to 0.21 eV per atom. Opposed spins can themselves lower the symmetry and reach such a state, so the difference between the two orders may be off by as much."], "values": {"magnetic order": "ferromagnetic", "net spin moment": 4.51}, "minus_measured": {"net spin moment": 0.28}, "volume_above_measured_percent": 0.6, "vCPU_hours": 11, "longest_run": "Our DFT code, r²SCANh relaxation (8 atoms, 256 k-points, spin-polarised, 4 steps): 24 min on 16 vCPUs (Intel Xeon)"}]}, "without_a_value": [{"methods": ["PBE+U in our DFT code"], "why": "Our set-up doesn't run it: PBE+U's Hubbard U and elements' energies were fitted to oxides, and don't hold in an alloy."}, {"methods": ["revTPSS in VASP"], "why": "Our set-up doesn't run it."}, {"methods": ["r²SCAN-L in VASP"], "why": "Our set-up doesn't run it."}]}